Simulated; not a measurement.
{"formula": "CaO", "space_group": "Fm-3m", "property": "thermal conductivity of the lattice", "units": {"thermal conductivity of the lattice": "W/(m K)"}, "notes": ["Defects scatter too, so a real sample's value tends to lie below a perfect crystal's.", "The starting structure is a measured one from the Crystallography Open Database, with 2 atoms in the primitive cell.", "A method without structure_from relaxed the crystal itself. Its time sums all of its runs on this crystal, with any search of magnetic orders. A method with structure_from starts from that ground state, whose runs its time leaves out, and so does one with relaxed_again_from, which then relaxes the crystal by its own method. Runs on elements and free atoms, which many crystals share, are mostly left out too. Machines differ, so like runs' times can differ severalfold. K-points are counted before symmetry."], "measured": [{"quantity": "thermal conductivity of the lattice", "value": 30, "conditions": "at 300 K", "source": "quoted by Rakesh Roshan et al., arXiv:2110.13857, 2021"}], "calculated": {"other methods": [{"method": "Slack's formula on r²SCAN's elastic constants, at 300 K", "program": "dft", "structure_from": "r²SCAN", "calculation": "Christoffel's equation for sound", "notes": ["This is Slack's formula, with a Grüneisen parameter that is only guessed from Poisson's ratio. No scattering of phonons was calculated, and it is often over twofold off."], "values": {"thermal conductivity of the lattice": 78.4}, "minus_measured": {"thermal conductivity of the lattice": 48.4}, "vCPU_hours": 0.011, "longest_run": "r²SCAN relaxation in a fixed cell for the elastic constants (2 atoms, 9×9×9 k-mesh, 1 step): 8 s on 4 vCPUs (Intel Xeon)"}]}}